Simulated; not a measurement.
{"formula": "BaF2", "space_group": "Fm-3m", "property": "permittivity and refractive index", "units": {}, "notes": ["A static permittivity can change greatly with temperature where a phonon is soft.", "An index that is measured with visible or near-infrared light lies above its long-wavelength limit, and the more so the nearer the light is to the gap.", "The starting structure is a measured one from the Crystallography Open Database, with 3 atoms in the primitive cell.", "A method without structure_from relaxed the crystal itself. Its time sums all of its runs on this crystal, with any search of magnetic orders. A method with structure_from starts from that ground state, whose runs its time leaves out, and so does one with relaxed_again_from, which then relaxes the crystal by its own method. Runs on elements and free atoms, which many crystals share, are mostly left out too. Machines differ, so like runs' times can differ severalfold. K-points are counted before symmetry."], "measured": [{"quantity": "static permittivity", "value": 7.36, "conditions": "at 300 K, by the method of substitution, on single crystals", "source": "Andeen et al., Journal of Applied Physics, 1971"}, {"quantity": "electronic permittivity", "value": 2.12, "conditions": "at 22 °C, by fitting infrared reflectivity spectra", "source": "Passerat de Silans et al., arXiv:0905.4710, 2009"}, {"quantity": "refractive index", "value": 1.465, "conditions": "for light of 2,000 nm, at 300 K, by refraction through a prism", "source": "Leviton et al., arXiv:0805.0090, 2008"}], "calculated": {"the local density approximation": [{"method": "LDA", "program": "our DFT code", "structure_from": "LDA", "calculation": "the dielectric response", "qualified_as": {"refractive index": "of the electrons alone, at long wavelengths"}, "values": {"static permittivity": 7.68, "electronic permittivity": 2.47, "refractive index": 1.57}, "minus_measured": {"static permittivity": 0.32, "electronic permittivity": 0.35, "refractive index": 0.1}, "vCPU_hours": 0.0078, "longest_run": "Our DFT code, LDA DFPT Γ-point phonons, permittivity and Born charges with their ground state (3 atoms, 6×6×6 k-mesh): 7 s on 4 vCPUs (Intel Xeon)"}], "GGAs": [{"method": "BLYP", "program": "our DFT code", "structure_from": "BLYP", "calculation": "the dielectric response", "qualified_as": {"refractive index": "of the electrons alone, at long wavelengths"}, "values": {"static permittivity": 8.99, "electronic permittivity": 2.28, "refractive index": 1.51}, "minus_measured": {"static permittivity": 1.63, "electronic permittivity": 0.16, "refractive index": 0.04}, "vCPU_hours": 0.013, "longest_run": "Our DFT code, BLYP DFPT Γ-point phonons, permittivity and Born charges with their ground state (3 atoms, 5×5×5 k-mesh): 12 s on 4 vCPUs (Intel Xeon)"}, {"method": "PBE", "program": "our DFT code", "structure_from": "PBE", "calculation": "the dielectric response", "qualified_as": {"refractive index": "of the electrons alone, at long wavelengths"}, "values": {"static permittivity": 9.13, "electronic permittivity": 2.34, "refractive index": 1.53}, "minus_measured": {"static permittivity": 1.77, "electronic permittivity": 0.22, "refractive index": 0.06}, "vCPU_hours": 0.011, "longest_run": "Our DFT code, PBE DFPT Γ-point phonons, permittivity and Born charges with their ground state (3 atoms, 5×5×5 k-mesh): 10 s on 4 vCPUs (Intel Xeon)"}, {"method": "PBEsol", "program": "our DFT code", "structure_from": "PBEsol", "calculation": "the dielectric response", "qualified_as": {"refractive index": "of the electrons alone, at long wavelengths"}, "values": {"static permittivity": 8.48, "electronic permittivity": 2.42, "refractive index": 1.55}, "minus_measured": {"static permittivity": 1.12, "electronic permittivity": 0.3, "refractive index": 0.08}, "vCPU_hours": 0.0089, "longest_run": "Our DFT code, PBEsol DFPT Γ-point phonons, permittivity and Born charges with their ground state (3 atoms, 6×6×6 k-mesh): 8 s on 4 vCPUs (Intel Xeon)"}, {"method": "PBEsol", "program": "our DFT code", "structure_from": "r²SCAN", "calculation": "the electrons' response", "qualified_as": {"electronic permittivity": "on the structure from r²SCAN", "refractive index": "on the structure from r²SCAN, of the electrons alone, at long wavelengths"}, "values": {"electronic permittivity": 2.39, "refractive index": 1.55}, "minus_measured": {"electronic permittivity": 0.27, "refractive index": 0.08}, "vCPU_hours": 0.0044, "longest_run": "Our DFT code, PBEsol DFPT permittivity and Born charges with their ground state (3 atoms, 6×6×6 k-mesh): 3 s on 4 vCPUs (AMD EPYC)"}, {"method": "revPBE", "program": "our DFT code", "structure_from": "revPBE", "calculation": "the dielectric response", "qualified_as": {"refractive index": "of the electrons alone, at long wavelengths"}, "values": {"static permittivity": 10.4, "electronic permittivity": 2.28, "refractive index": 1.51}, "minus_measured": {"static permittivity": 3.0, "electronic permittivity": 0.16, "refractive index": 0.04}, "vCPU_hours": 0.016, "longest_run": "Our DFT code, revPBE DFPT Γ-point phonons, permittivity and Born charges with their ground state (3 atoms, 5×5×5 k-mesh): 14 s on 4 vCPUs (Intel Xeon)"}, {"method": "RPBE", "program": "our DFT code", "structure_from": "RPBE", "calculation": "the dielectric response", "qualified_as": {"refractive index": "of the electrons alone, at long wavelengths"}, "values": {"static permittivity": 10.8, "electronic permittivity": 2.27, "refractive index": 1.51}, "minus_measured": {"static permittivity": 3.4, "electronic permittivity": 0.15, "refractive index": 0.04}, "vCPU_hours": 0.0044, "longest_run": "Our DFT code, RPBE DFPT Γ-point phonons, permittivity and Born charges with their ground state (3 atoms, 5×5×5 k-mesh): 4 s on 4 vCPUs (AMD EPYC)"}], "GGAs with dispersion forces": [{"method": "PBE+D3", "program": "our DFT code", "structure_from": "PBE+D3", "calculation": "the dielectric response", "qualified_as": {"refractive index": "of the electrons alone, at long wavelengths"}, "values": {"static permittivity": 8.62, "electronic permittivity": 2.36, "refractive index": 1.54}, "minus_measured": {"static permittivity": 1.26, "electronic permittivity": 0.24, "refractive index": 0.07}, "vCPU_hours": 0.022, "longest_run": "Our DFT code, PBE+D3 DFPT Γ-point phonons, permittivity and Born charges with their ground state (3 atoms, 6×6×6 k-mesh): 20 s on 4 vCPUs (Intel Xeon)"}, {"method": "revPBE+D3", "program": "our DFT code", "structure_from": "revPBE+D3", "calculation": "the dielectric response", "qualified_as": {"refractive index": "of the electrons alone, at long wavelengths"}, "values": {"static permittivity": 9.19, "electronic permittivity": 2.32, "refractive index": 1.52}, "minus_measured": {"static permittivity": 1.83, "electronic permittivity": 0.2, "refractive index": 0.05}, "vCPU_hours": 0.0044, "longest_run": "Our DFT code, revPBE+D3 DFPT Γ-point phonons, permittivity and Born charges with their ground state (3 atoms, 5×5×5 k-mesh): 4 s on 4 vCPUs (AMD EPYC)"}], "meta-GGAs": [{"method": "r²SCAN", "program": "our DFT code", "structure_from": "r²SCAN", "calculation": "the dielectric response", "qualified_as": {"refractive index": "of the electrons alone, at long wavelengths"}, "values": {"static permittivity": 7.69, "electronic permittivity": 2.27, "refractive index": 1.51}, "minus_measured": {"static permittivity": 0.33, "electronic permittivity": 0.15, "refractive index": 0.04}, "vCPU_hours": 0.011, "longest_run": "Our DFT code, r²SCAN DFPT Γ-point phonons, permittivity and Born charges with their ground state (3 atoms, 6×6×6 k-mesh): 10 s on 4 vCPUs (Intel Xeon)"}, {"method": "r²SCAN", "program": "VASP 6.6.1", "structure_from": "r²SCAN", "calculation": "the dielectric response", "qualified_as": {"refractive index": "of the electrons alone, at long wavelengths"}, "notes": ["VASP calculated the response to a field from finite fields, and the vibrations at Γ from displacements in r²SCAN, for the crystal as our DFT code relaxed it."], "values": {"static permittivity": 7.7, "electronic permittivity": 2.27, "refractive index": 1.51}, "minus_measured": {"static permittivity": 0.34, "electronic permittivity": 0.15, "refractive index": 0.04}}, {"method": "r²SCAN", "program": "our DFT code", "structure_from": "r²SCAN+rVV10", "calculation": "the dielectric response", "qualified_as": {"refractive index": "of the electrons alone, at long wavelengths"}, "values": {"electronic permittivity": 2.28, "refractive index": 1.51}, "minus_measured": {"electronic permittivity": 0.16, "refractive index": 0.04}, "vCPU_hours": 0.068, "longest_run": "Our DFT code, r²SCAN+rVV10 finite-difference Γ-point phonons with their ground state (3 atoms, 6×6×6 k-mesh): 48 s on 4 vCPUs (Intel Xeon)", "time_is_shared_with": ["r²SCAN+rVV10"]}, {"method": "r²SCAN", "program": "our DFT code", "structure_from": "r²SCAN+D4", "calculation": "the dielectric response", "qualified_as": {"refractive index": "of the electrons alone, at long wavelengths"}, "values": {"electronic permittivity": 2.28, "refractive index": 1.51}, "minus_measured": {"electronic permittivity": 0.16, "refractive index": 0.04}, "vCPU_hours": 0.04, "longest_run": "Our DFT code, r²SCAN+D4 finite-difference Γ-point phonons with their ground state (3 atoms, 6×6×6 k-mesh): 23 s on 4 vCPUs (Intel Xeon)", "time_is_shared_with": ["r²SCAN+D4"]}, {"method": "r²SCAN with independent particles and r²SCAN's gap", "program": "our DFT code", "structure_from": "r²SCAN", "calculation": "an absorption spectrum", "values": {"electronic permittivity": 2.38}, "minus_measured": {"electronic permittivity": 0.26}, "vCPU_hours": 0.016, "longest_run": "Our DFT code, r²SCAN single point with independent-particle optics (3 atoms, 7×7×7 k-mesh, 20 empty bands): 11 s on 4 vCPUs (AMD EPYC)", "time_is_shared_with": ["r²SCAN with independent particles and r²SCAN's gap, at 589 nm", "r²SCAN with independent particles and r²SCAN's gap, at long wavelengths"]}, {"method": "r²SCAN with independent particles and r²SCAN's gap, at 589 nm", "program": "our DFT code", "structure_from": "r²SCAN", "calculation": "an absorption spectrum", "qualified_as": {"refractive index": "not at the measured wavelength"}, "values": {"refractive index": 1.55}, "vCPU_hours": 0.016, "longest_run": "Our DFT code, r²SCAN single point with independent-particle optics (3 atoms, 7×7×7 k-mesh, 20 empty bands): 11 s on 4 vCPUs (AMD EPYC)", "time_is_shared_with": ["r²SCAN with independent particles and r²SCAN's gap", "r²SCAN with independent particles and r²SCAN's gap, at long wavelengths"]}, {"method": "r²SCAN with independent particles and r²SCAN's gap, at long wavelengths", "program": "our DFT code", "structure_from": "r²SCAN", "calculation": "an absorption spectrum", "values": {"refractive index": 1.54}, "minus_measured": {"refractive index": 0.07}, "vCPU_hours": 0.016, "longest_run": "Our DFT code, r²SCAN single point with independent-particle optics (3 atoms, 7×7×7 k-mesh, 20 empty bands): 11 s on 4 vCPUs (AMD EPYC)", "time_is_shared_with": ["r²SCAN with independent particles and r²SCAN's gap", "r²SCAN with independent particles and r²SCAN's gap, at 589 nm"]}, {"method": "r²SCAN with spin–orbit coupling, by independent particles and with the shift to HSE06's gap", "program": "our DFT code", "structure_from": "r²SCAN", "calculation": "an absorption spectrum with spin–orbit coupling", "values": {"electronic permittivity": 2.26}, "minus_measured": {"electronic permittivity": 0.14}, "vCPU_hours": 0.79, "longest_run": "Our DFT code, r²SCAN+SOC single point with independent-particle optics (3 atoms, 7×7×7 k-mesh, 42×42×42 k-mesh for the optics, 40 empty bands): 2.5 min on 16 vCPUs (AMD EPYC)", "time_is_shared_with": ["r²SCAN with spin–orbit coupling, by independent particles and with the shift to HSE06's gap, at 589 nm", "r²SCAN with spin–orbit coupling, by independent particles and with the shift to HSE06's gap, at long wavelengths"]}, {"method": "r²SCAN with spin–orbit coupling, by independent particles and with the shift to HSE06's gap, at 589 nm", "program": "our DFT code", "structure_from": "r²SCAN", "calculation": "an absorption spectrum with spin–orbit coupling", "qualified_as": {"refractive index": "not at the measured wavelength"}, "values": {"refractive index": 1.51}, "vCPU_hours": 0.79, "longest_run": "Our DFT code, r²SCAN+SOC single point with independent-particle optics (3 atoms, 7×7×7 k-mesh, 42×42×42 k-mesh for the optics, 40 empty bands): 2.5 min on 16 vCPUs (AMD EPYC)", "time_is_shared_with": ["r²SCAN with spin–orbit coupling, by independent particles and with the shift to HSE06's gap", "r²SCAN with spin–orbit coupling, by independent particles and with the shift to HSE06's gap, at long wavelengths"]}, {"method": "r²SCAN with spin–orbit coupling, by independent particles and with the shift to HSE06's gap, at long wavelengths", "program": "our DFT code", "structure_from": "r²SCAN", "calculation": "an absorption spectrum with spin–orbit coupling", "values": {"refractive index": 1.5}, "minus_measured": {"refractive index": 0.03}, "vCPU_hours": 0.79, "longest_run": "Our DFT code, r²SCAN+SOC single point with independent-particle optics (3 atoms, 7×7×7 k-mesh, 42×42×42 k-mesh for the optics, 40 empty bands): 2.5 min on 16 vCPUs (AMD EPYC)", "time_is_shared_with": ["r²SCAN with spin–orbit coupling, by independent particles and with the shift to HSE06's gap", "r²SCAN with spin–orbit coupling, by independent particles and with the shift to HSE06's gap, at 589 nm"]}, {"method": "r²SCAN+D3", "program": "our DFT code", "structure_from": "r²SCAN+D3", "calculation": "the dielectric response", "qualified_as": {"refractive index": "of the electrons alone, at long wavelengths"}, "values": {"static permittivity": 7.52, "electronic permittivity": 2.28, "refractive index": 1.51}, "minus_measured": {"static permittivity": 0.16, "electronic permittivity": 0.16, "refractive index": 0.04}, "vCPU_hours": 0.034, "longest_run": "Our DFT code, r²SCAN+D3 DFPT Γ-point phonons, permittivity and Born charges with their ground state (3 atoms, 6×6×6 k-mesh): 31 s on 4 vCPUs (Intel Xeon)"}, {"method": "r²SCAN+D4", "program": "our DFT code", "structure_from": "r²SCAN+D4", "calculation": "the dielectric response", "values": {"static permittivity": 7.59}, "minus_measured": {"static permittivity": 0.23}, "vCPU_hours": 0.04, "longest_run": "Our DFT code, r²SCAN+D4 finite-difference Γ-point phonons with their ground state (3 atoms, 6×6×6 k-mesh): 23 s on 4 vCPUs (Intel Xeon)", "time_is_shared_with": ["r²SCAN"]}, {"method": "r²SCAN+rVV10", "program": "our DFT code", "structure_from": "r²SCAN+rVV10", "calculation": "the dielectric response", "values": {"static permittivity": 7.36}, "minus_measured": {"static permittivity": 0.0}, "vCPU_hours": 0.068, "longest_run": "Our DFT code, r²SCAN+rVV10 finite-difference Γ-point phonons with their ground state (3 atoms, 6×6×6 k-mesh): 48 s on 4 vCPUs (Intel Xeon)", "time_is_shared_with": ["r²SCAN"]}], "hybrid functionals": [{"method": "B3LYP", "program": "our DFT code", "structure_from": "B3LYP", "calculation": "the dielectric response", "qualified_as": {"refractive index": "of the electrons alone, at long wavelengths"}, "values": {"static permittivity": 8.18, "electronic permittivity": 2.17, "refractive index": 1.47}, "minus_measured": {"static permittivity": 0.82, "electronic permittivity": 0.05, "refractive index": 0.0}, "vCPU_hours": 0.16, "longest_run": "Our DFT code, B3LYP DFPT Γ-point phonons with their ground state (3 atoms, 5×5×5 k-mesh): 22 s on 16 vCPUs (AMD EPYC)"}, {"method": "HSE06", "program": "our DFT code", "structure_from": "HSE06", "calculation": "the dielectric response", "qualified_as": {"refractive index": "of the electrons alone, at long wavelengths"}, "values": {"static permittivity": 8.34, "electronic permittivity": 2.2, "refractive index": 1.48}, "minus_measured": {"static permittivity": 0.98, "electronic permittivity": 0.08, "refractive index": 0.01}, "vCPU_hours": 0.49, "longest_run": "Our DFT code, HSE06 DFPT Γ-point phonons with their ground state (3 atoms, 6×6×6 k-mesh): 85 s on 16 vCPUs (Intel Xeon)"}, {"method": "HSE06", "program": "our DFT code", "structure_from": "r²SCAN", "calculation": "the electrons' response", "qualified_as": {"electronic permittivity": "on the structure from r²SCAN", "refractive index": "on the structure from r²SCAN, of the electrons alone, at long wavelengths"}, "values": {"electronic permittivity": 2.2, "refractive index": 1.48}, "minus_measured": {"electronic permittivity": 0.08, "refractive index": 0.01}, "vCPU_hours": 0.12, "longest_run": "Our DFT code, HSE06 single point (3 atoms, 4×4×4 k-mesh): 13 s on 16 vCPUs (Intel Xeon)"}, {"method": "HSE06+D3", "program": "our DFT code", "structure_from": "HSE06+D3", "calculation": "the dielectric response", "qualified_as": {"refractive index": "of the electrons alone, at long wavelengths"}, "values": {"static permittivity": 7.71, "electronic permittivity": 2.22, "refractive index": 1.49}, "minus_measured": {"static permittivity": 0.35, "electronic permittivity": 0.1, "refractive index": 0.02}, "vCPU_hours": 0.41, "longest_run": "Our DFT code, HSE06+D3 DFPT Γ-point phonons with their ground state (3 atoms, 6×6×6 k-mesh): 70 s on 16 vCPUs (Intel Xeon)"}, {"method": "HSEsol", "program": "our DFT code", "structure_from": "HSEsol", "calculation": "the dielectric response", "qualified_as": {"refractive index": "of the electrons alone, at long wavelengths"}, "values": {"static permittivity": 7.81, "electronic permittivity": 2.25, "refractive index": 1.5}, "minus_measured": {"static permittivity": 0.45, "electronic permittivity": 0.13, "refractive index": 0.03}, "vCPU_hours": 0.29, "longest_run": "Our DFT code, HSEsol DFPT Γ-point phonons with their ground state (3 atoms, 6×6×6 k-mesh): 41 s on 16 vCPUs (Intel Xeon)"}, {"method": "PBE0", "program": "our DFT code", "structure_from": "PBE0", "calculation": "the dielectric response", "qualified_as": {"refractive index": "of the electrons alone, at long wavelengths"}, "values": {"static permittivity": 8.22, "electronic permittivity": 2.19, "refractive index": 1.48}, "minus_measured": {"static permittivity": 0.86, "electronic permittivity": 0.07, "refractive index": 0.01}, "vCPU_hours": 0.16, "longest_run": "Our DFT code, PBE0 DFPT Γ-point phonons with their ground state (3 atoms, 6×6×6 k-mesh): 24 s on 16 vCPUs (AMD EPYC)"}, {"method": "r²SCAN with independent particles and HSE06's gap", "program": "our DFT code", "structure_from": "r²SCAN", "calculation": "an absorption spectrum", "values": {"electronic permittivity": 2.26}, "minus_measured": {"electronic permittivity": 0.14}, "vCPU_hours": 0.057, "longest_run": "Our DFT code, r²SCAN single point with independent-particle optics (3 atoms, 7×7×7 k-mesh, 20 empty bands): 12 s on 4 vCPUs (Intel Xeon)", "time_is_shared_with": ["r²SCAN with independent particles and HSE06's gap, at 589 nm", "r²SCAN with independent particles and HSE06's gap, at long wavelengths"]}, {"method": "r²SCAN with independent particles and HSE06's gap, at 589 nm", "program": "our DFT code", "structure_from": "r²SCAN", "calculation": "an absorption spectrum", "qualified_as": {"refractive index": "not at the measured wavelength"}, "values": {"refractive index": 1.51}, "vCPU_hours": 0.057, "longest_run": "Our DFT code, r²SCAN single point with independent-particle optics (3 atoms, 7×7×7 k-mesh, 20 empty bands): 12 s on 4 vCPUs (Intel Xeon)", "time_is_shared_with": ["r²SCAN with independent particles and HSE06's gap", "r²SCAN with independent particles and HSE06's gap, at long wavelengths"]}, {"method": "r²SCAN with independent particles and HSE06's gap, at long wavelengths", "program": "our DFT code", "structure_from": "r²SCAN", "calculation": "an absorption spectrum", "values": {"refractive index": 1.5}, "minus_measured": {"refractive index": 0.03}, "vCPU_hours": 0.057, "longest_run": "Our DFT code, r²SCAN single point with independent-particle optics (3 atoms, 7×7×7 k-mesh, 20 empty bands): 12 s on 4 vCPUs (Intel Xeon)", "time_is_shared_with": ["r²SCAN with independent particles and HSE06's gap", "r²SCAN with independent particles and HSE06's gap, at 589 nm"]}, {"method": "r²SCAN0", "program": "our DFT code", "structure_from": "r²SCAN0", "calculation": "the dielectric response", "qualified_as": {"refractive index": "of the electrons alone, at long wavelengths"}, "values": {"static permittivity": 7.31, "electronic permittivity": 2.16, "refractive index": 1.47}, "minus_measured": {"static permittivity": -0.05, "electronic permittivity": 0.04, "refractive index": 0.0}, "vCPU_hours": 0.24, "longest_run": "Our DFT code, r²SCAN0 DFPT Γ-point phonons with their ground state (3 atoms, 6×6×6 k-mesh): 37 s on 16 vCPUs (Intel Xeon)"}, {"method": "r²SCANh", "program": "our DFT code", "structure_from": "r²SCANh", "calculation": "the dielectric response", "qualified_as": {"refractive index": "of the electrons alone, at long wavelengths"}, "values": {"static permittivity": 7.52, "electronic permittivity": 2.22, "refractive index": 1.49}, "minus_measured": {"static permittivity": 0.16, "electronic permittivity": 0.1, "refractive index": 0.02}, "vCPU_hours": 0.38, "longest_run": "Our DFT code, r²SCANh DFPT Γ-point phonons with their ground state (3 atoms, 6×6×6 k-mesh): 64 s on 16 vCPUs (Intel Xeon)"}], "GW and the Bethe–Salpeter equation": [{"method": "r²SCAN with independent particles and G₀W₀'s gap", "program": "our DFT code", "structure_from": "r²SCAN", "calculation": "an absorption spectrum", "values": {"electronic permittivity": 2.14}, "minus_measured": {"electronic permittivity": 0.02}, "vCPU_hours": 0.55, "longest_run": "Our DFT code, G₀W₀@r²SCAN quasiparticle energies with their ground state (3 atoms, 2×2×2 k-mesh, 1,995 bands, 600 eV screening cutoff): 5.1 min on 4 vCPUs (AMD EPYC)", "time_is_shared_with": ["r²SCAN with independent particles and G₀W₀'s gap, at 589 nm", "r²SCAN with independent particles and G₀W₀'s gap, at long wavelengths"]}, {"method": "r²SCAN with independent particles and G₀W₀'s gap, at 589 nm", "program": "our DFT code", "structure_from": "r²SCAN", "calculation": "an absorption spectrum", "qualified_as": {"refractive index": "not at the measured wavelength"}, "notes": ["A shift to G₀W₀'s gap, with no excitons to draw the absorption back down, tends to make the index and its dispersion too low, most where the gap is wide."], "values": {"refractive index": 1.47}, "vCPU_hours": 0.55, "longest_run": "Our DFT code, G₀W₀@r²SCAN quasiparticle energies with their ground state (3 atoms, 2×2×2 k-mesh, 1,995 bands, 600 eV screening cutoff): 5.1 min on 4 vCPUs (AMD EPYC)", "time_is_shared_with": ["r²SCAN with independent particles and G₀W₀'s gap", "r²SCAN with independent particles and G₀W₀'s gap, at long wavelengths"]}, {"method": "r²SCAN with independent particles and G₀W₀'s gap, at long wavelengths", "program": "our DFT code", "structure_from": "r²SCAN", "calculation": "an absorption spectrum", "notes": ["A shift to G₀W₀'s gap, with no excitons to draw the absorption back down, tends to make the index and its dispersion too low, most where the gap is wide."], "values": {"refractive index": 1.46}, "minus_measured": {"refractive index": -0.01}, "vCPU_hours": 0.55, "longest_run": "Our DFT code, G₀W₀@r²SCAN quasiparticle energies with their ground state (3 atoms, 2×2×2 k-mesh, 1,995 bands, 600 eV screening cutoff): 5.1 min on 4 vCPUs (AMD EPYC)", "time_is_shared_with": ["r²SCAN with independent particles and G₀W₀'s gap", "r²SCAN with independent particles and G₀W₀'s gap, at 589 nm"]}]}}